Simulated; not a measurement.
{"formula": "RbCl", "space_group": "Fm-3m", "property": "heat capacity and entropy", "units": {"heat capacity": "J/(K·mol of atoms)", "standard entropy": "J/(K·mol of atoms)"}, "notes": ["A measured heat capacity is at constant pressure, and so tends to lie above one at constant volume. It also includes any share of the spins and of the conduction electrons.", "A measured entropy includes any share of the spins and of the conduction electrons, and what expansion adds, which a value at a fixed volume leaves out.", "The starting structure is a measured one from the Crystallography Open Database, with 2 atoms in the primitive cell.", "A method without structure_from relaxed the crystal itself. Its time sums all of its runs on this crystal, with any search of magnetic orders. A method with structure_from starts from that ground state, whose runs its time leaves out, and so does one with relaxed_again_from, which then relaxes the crystal by its own method. Runs on elements and free atoms, which many crystals share, are mostly left out too. Machines differ, so like runs' times can differ severalfold. K-points are counted before symmetry."], "measured": [{"quantity": "heat capacity", "value": 26.15, "conditions": "at 300 K", "source": "quoted by Nath et al., arXiv:1603.06924, 2016"}, {"quantity": "standard entropy", "value": 47.95, "conditions": "at 298 K", "source": "quoted by the CRC Handbook of Chemistry and Physics, 2000"}], "calculated": {"learned potentials": [{"method": "PET-MAD", "program": "the learned potential PET-MAD", "relaxed_again_from": "r²SCAN+rVV10", "calculation": "harmonic phonons in a learned potential", "qualified_as": {"heat capacity": "harmonic, at constant volume, on a structure that the potential relaxed and DFT didn't, at 298 K", "standard entropy": "harmonic, on a structure that the potential relaxed and DFT didn't, at 298 K"}, "values": {"heat capacity": 24.5, "standard entropy": 46.6}, "minus_measured": {"heat capacity": -1.6, "standard entropy": -1.4}, "vCPU_hours": 0.031, "longest_run": "phonopy, phonon spectrum and thermal properties from given force constants (2 atoms): 2 s on 4 vCPUs (AMD EPYC)"}, {"method": "PET-MAD, quasi-harmonic to first order, at constant pressure, on a structure that the potential relaxed and DFT didn't, at 300 K", "program": "the learned potential PET-MAD", "relaxed_again_from": "r²SCAN+rVV10", "calculation": "quasi-harmonic phonons in a learned potential", "values": {"heat capacity": 25.4}, "minus_measured": {"heat capacity": -0.8}, "vCPU_hours": 0.057, "longest_run": "The learned potential PET-MAD, relaxation, and quasi-harmonic phonons in supercells (2-atom unit cell): 37 s on 4 vCPUs (AMD EPYC)"}, {"method": "PET-OMAD", "program": "the learned potential PET-OMAD", "relaxed_again_from": "r²SCAN+rVV10", "calculation": "harmonic phonons in a learned potential", "qualified_as": {"heat capacity": "harmonic, at constant volume, on a structure that the potential relaxed and DFT didn't, at 298 K", "standard entropy": "harmonic, on a structure that the potential relaxed and DFT didn't, at 298 K"}, "values": {"heat capacity": 24.5, "standard entropy": 48.2}, "minus_measured": {"heat capacity": -1.6, "standard entropy": 0.2}, "vCPU_hours": 0.027, "longest_run": "phonopy, phonon spectrum and thermal properties from given force constants (2 atoms): 2 s on 4 vCPUs (AMD EPYC)"}, {"method": "PET-OMAD, quasi-harmonic to first order, at constant pressure, on a structure that the potential relaxed and DFT didn't, at 300 K", "program": "the learned potential PET-OMAD", "relaxed_again_from": "r²SCAN+rVV10", "calculation": "quasi-harmonic phonons in a learned potential", "values": {"heat capacity": 25.9}, "minus_measured": {"heat capacity": -0.2}, "vCPU_hours": 0.051, "longest_run": "The learned potential PET-OMAD, relaxation, and quasi-harmonic phonons in supercells (2-atom unit cell): 36 s on 4 vCPUs (AMD EPYC)"}, {"method": "PET-OMat", "program": "the learned potential PET-OMat", "relaxed_again_from": "r²SCAN+rVV10", "calculation": "harmonic phonons in a learned potential", "qualified_as": {"heat capacity": "harmonic, at constant volume, on a structure that the potential relaxed and DFT didn't, at 298 K", "standard entropy": "harmonic, on a structure that the potential relaxed and DFT didn't, at 298 K"}, "values": {"heat capacity": 24.6, "standard entropy": 49.5}, "minus_measured": {"heat capacity": -1.5, "standard entropy": 1.5}, "vCPU_hours": 0.024, "longest_run": "phonopy, phonon spectrum and thermal properties from given force constants (2 atoms): 2 s on 4 vCPUs (AMD EPYC)"}, {"method": "PET-OMat, quasi-harmonic to first order, at constant pressure, on a structure that the potential relaxed and DFT didn't, at 300 K", "program": "the learned potential PET-OMat", "relaxed_again_from": "r²SCAN+rVV10", "calculation": "quasi-harmonic phonons in a learned potential", "values": {"heat capacity": 26.1}, "minus_measured": {"heat capacity": 0.0}, "vCPU_hours": 0.049, "longest_run": "The learned potential PET-OMat, relaxation, and quasi-harmonic phonons in supercells (2-atom unit cell): 34 s on 4 vCPUs (AMD EPYC)"}], "GGAs": [{"method": "PBEsol, quasi-harmonic to first order, at constant pressure, with the electrons' part, if any, at 300 K, on the crystal relaxed again in that", "program": "The DFT code; the learned potential PET-OMAD; the learned potential PET-MAD; the learned potential PET-OMat", "relaxed_again_from": "r²SCAN+rVV10", "calculation": "quasi-harmonic phonons", "notes": ["Learned potentials only chose its wavevectors and screened its stability."], "values": {"heat capacity": 25.9}, "minus_measured": {"heat capacity": -0.2}, "vCPU_hours": 0.59, "longest_run": "PBEsol single point (12 atoms, 30 k-points, 534 eV cutoff): 19 s on 4 vCPUs (Intel Xeon)"}], "meta-GGAs": [{"method": "r²SCAN+rVV10, quasi-harmonic to first order, at constant pressure, with the electrons' part, if any, at 300 K", "program": "The DFT code; the learned potential PET-OMAD; the learned potential PET-MAD; the learned potential PET-OMat", "structure_from": "r²SCAN+rVV10", "calculation": "quasi-harmonic phonons", "notes": ["Learned potentials only chose its wavevectors and screened its stability."], "values": {"heat capacity": 25.5}, "minus_measured": {"heat capacity": -0.6}, "vCPU_hours": 6.0, "longest_run": "r²SCAN+rVV10 single point (12 atoms, 3×3×3 k-mesh): 6.7 min on 4 vCPUs (Intel Xeon)"}]}}